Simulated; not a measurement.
{"formula": "C", "space_group": "P6_3/mmc", "property": "cell", "units": {"volume": "Å³ per atom", "a": "Å", "c": "Å"}, "notes": ["The measured volume is a single paper's, mostly at room temperature, and other papers' can differ from it by 1 or 2%.", "A calculated cell leaves out zero-point and thermal expansion, unless its method names them.", "The starting structure is a measured one from the Crystallography Open Database, with 4 atoms in the primitive cell.", "A method without structure_from relaxed the crystal itself. Its time sums all of its runs on this crystal, with any search of magnetic orders. A method with structure_from starts from that ground state, whose runs its time leaves out, and so does one with relaxed_again_from, which then relaxes the crystal by its own method. Runs on elements and free atoms, which many crystals share, are mostly left out too. Machines differ, so like runs' times can differ severalfold. K-points are counted before symmetry."], "caution": "Some of these results are doubtful; see the notes after them.", "measured": [{"quantity": "volume", "value": 8.82, "conditions": "at an unlisted temperature", "source": "Trucano and Chen, Nature, 1975; COD 9011577"}, {"quantity": "a", "value": 2.464, "conditions": "at an unlisted temperature", "source": "Trucano and Chen, Nature, 1975; COD 9011577"}, {"quantity": "c", "value": 6.711, "conditions": "at an unlisted temperature", "source": "Trucano and Chen, Nature, 1975; COD 9011577"}], "calculated": {"the local density approximation": [{"method": "LDA", "program": "our DFT code", "values": {"volume": 8.61, "a": 2.445, "c": 6.651}, "minus_measured": {"volume": -0.21, "a": -0.019, "c": -0.06}, "volume_above_measured_percent": -2.4, "vCPU_hours": 0.036, "longest_run": "Our DFT code, LDA relaxation (4 atoms, 7,290 k-points, 4 steps): 9 s on 4 vCPUs (AMD EPYC)"}], "GGAs": [{"method": "BLYP", "program": "our DFT code", "caution": "Some of these results are doubtful; see the notes after them.", "values": {"volume": 19.51}, "minus_measured": {"volume": 10.69}, "volume_above_measured_percent": 121.1, "vCPU_hours": 0.16, "longest_run": "Our DFT code, BLYP relaxation, unconverged (4 atoms, 4,374 k-points, 30 steps): 77 s on 4 vCPUs (AMD EPYC)"}, {"method": "PBE", "program": "our DFT code", "caution": "Some of these results are doubtful; see the notes after them.", "values": {"volume": 11.53, "a": 2.467, "c": 8.751}, "minus_measured": {"volume": 2.71, "a": 0.003, "c": 2.04}, "volume_above_measured_percent": 30.7, "vCPU_hours": 0.064, "longest_run": "Our DFT code, PBE relaxation (4 atoms, 5,832 k-points, 9 steps): 30 s on 4 vCPUs (AMD EPYC)"}, {"method": "PBEsol", "program": "our DFT code", "values": {"volume": 9.53, "a": 2.459, "c": 7.283}, "minus_measured": {"volume": 0.71, "a": -0.005, "c": 0.572}, "volume_above_measured_percent": 8.1, "vCPU_hours": 0.036, "longest_run": "Our DFT code, PBEsol relaxation (4 atoms, 6,561 k-points, 6 steps): 10 s on 4 vCPUs (AMD EPYC)"}, {"method": "revPBE", "program": "our DFT code", "caution": "Some of these results are doubtful; see the notes after them.", "values": {"volume": 14.73}, "minus_measured": {"volume": 5.91}, "volume_above_measured_percent": 66.9, "vCPU_hours": 0.062, "longest_run": "Our DFT code, revPBE relaxation, unconverged (4 atoms, 1,125 k-points, 30 steps): 19 s on 4 vCPUs (AMD EPYC)"}, {"method": "RPBE", "program": "our DFT code", "caution": "Some of these results are doubtful; see the notes after them.", "values": {"volume": 13.02, "a": 2.477, "c": 9.804}, "minus_measured": {"volume": 4.2, "a": 0.013, "c": 3.093}, "volume_above_measured_percent": 47.6, "vCPU_hours": 0.06, "longest_run": "Our DFT code, RPBE relaxation (4 atoms, 5,103 k-points, 7 steps): 21 s on 4 vCPUs (AMD EPYC)"}], "GGAs with dispersion forces": [{"method": "BEEF-vdW", "program": "VASP 6.6.1", "values": {"volume": 9.74, "a": 2.465, "c": 7.405}, "minus_measured": {"volume": 0.92, "a": 0.001, "c": 0.694}, "volume_above_measured_percent": 10.5}, {"method": "optB86b-vdW", "program": "VASP 6.6.1", "values": {"volume": 8.75, "a": 2.467, "c": 6.64}, "minus_measured": {"volume": -0.07, "a": 0.003, "c": -0.071}, "volume_above_measured_percent": -0.8}, {"method": "optB88-vdW", "program": "VASP 6.6.1", "values": {"volume": 8.83, "a": 2.466, "c": 6.708}, "minus_measured": {"volume": 0.01, "a": 0.002, "c": -0.003}, "volume_above_measured_percent": 0.1}, {"method": "PBE+D3", "program": "our DFT code", "values": {"volume": 8.87, "a": 2.465, "c": 6.742}, "minus_measured": {"volume": 0.05, "a": 0.001, "c": 0.031}, "volume_above_measured_percent": 0.6, "vCPU_hours": 0.032, "longest_run": "Our DFT code, PBE+D3 relaxation (4 atoms, 7,290 k-points, 4 steps): 8 s on 4 vCPUs (AMD EPYC)"}, {"method": "rev-vdW-DF2", "program": "VASP 6.6.1", "values": {"volume": 8.76, "a": 2.465, "c": 6.654}, "minus_measured": {"volume": -0.06, "a": 0.001, "c": -0.057}, "volume_above_measured_percent": -0.7}, {"method": "revPBE+D3", "program": "our DFT code", "values": {"volume": 8.48, "a": 2.471, "c": 6.413}, "minus_measured": {"volume": -0.34, "a": 0.007, "c": -0.298}, "volume_above_measured_percent": -3.9, "vCPU_hours": 0.036, "longest_run": "Our DFT code, revPBE+D3 relaxation (4 atoms, 8,019 k-points, 3 steps): 11 s on 4 vCPUs (AMD EPYC)"}, {"method": "rVV10", "program": "VASP 6.6.1", "values": {"volume": 8.86, "a": 2.469, "c": 6.711}, "minus_measured": {"volume": 0.04, "a": 0.005, "c": 0.0}, "volume_above_measured_percent": 0.4}, {"method": "vdW-DF-cx", "program": "VASP 6.6.1", "values": {"volume": 8.66, "a": 2.467, "c": 6.577}, "minus_measured": {"volume": -0.16, "a": 0.003, "c": -0.134}, "volume_above_measured_percent": -1.8}, {"method": "vdW-DF2", "program": "VASP 6.6.1", "values": {"volume": 9.35, "a": 2.475, "c": 7.046}, "minus_measured": {"volume": 0.53, "a": 0.011, "c": 0.335}, "volume_above_measured_percent": 6.0}, {"method": "vdW-DF3-opt2", "program": "VASP 6.6.1", "values": {"volume": 8.67, "a": 2.463, "c": 6.601}, "minus_measured": {"volume": -0.15, "a": -0.001, "c": -0.11}, "volume_above_measured_percent": -1.7}], "meta-GGAs": [{"method": "LAK", "program": "VASP 6.6.1", "values": {"volume": 9.21, "a": 2.461, "c": 7.022}, "minus_measured": {"volume": 0.39, "a": -0.003, "c": 0.311}, "volume_above_measured_percent": 4.4}, {"method": "MS2", "program": "VASP 6.6.1", "values": {"volume": 9.37, "a": 2.454, "c": 7.185}, "minus_measured": {"volume": 0.55, "a": -0.01, "c": 0.474}, "volume_above_measured_percent": 6.2}, {"method": "OFR2", "program": "VASP 6.6.1", "values": {"volume": 8.9, "a": 2.468, "c": 6.745}, "minus_measured": {"volume": 0.08, "a": 0.004, "c": 0.034}, "volume_above_measured_percent": 0.9}, {"method": "revTPSS", "program": "VASP 6.6.1", "caution": "Some of these results are doubtful; see the notes after them.", "values": {"volume": 39.61}, "minus_measured": {"volume": 30.79}, "volume_above_measured_percent": 349.0}, {"method": "r²SCAN", "program": "our DFT code", "values": {"volume": 9.22, "a": 2.456, "c": 7.058}, "minus_measured": {"volume": 0.4, "a": -0.008, "c": 0.347}, "volume_above_measured_percent": 4.5, "vCPU_hours": 0.073, "longest_run": "Our DFT code, r²SCAN single point with band energies (4 atoms, 1,536 k-points, bands at 1,314 k-points): 9 s on 4 vCPUs (AMD EPYC)"}, {"method": "r²SCAN", "program": "VASP 6.6.1", "values": {"volume": 9.22, "a": 2.456, "c": 7.065}, "minus_measured": {"volume": 0.4, "a": -0.008, "c": 0.354}, "volume_above_measured_percent": 4.6}, {"method": "r²SCAN+D3", "program": "our DFT code", "values": {"volume": 8.79, "a": 2.455, "c": 6.732}, "minus_measured": {"volume": -0.03, "a": -0.009, "c": 0.021}, "volume_above_measured_percent": -0.4, "vCPU_hours": 0.064, "longest_run": "Our DFT code, r²SCAN+D3 single point with band energies (4 atoms, 1,536 k-points, bands at 1,314 k-points): 9 s on 4 vCPUs (AMD EPYC)"}, {"method": "r²SCAN+D4", "program": "our DFT code", "values": {"volume": 8.8, "a": 2.453, "c": 6.752}, "minus_measured": {"volume": -0.02, "a": -0.011, "c": 0.041}, "volume_above_measured_percent": -0.3, "vCPU_hours": 0.067, "longest_run": "Our DFT code, r²SCAN+D4 relaxation (4 atoms, 1,125 k-points, 10 steps): 9 s on 4 vCPUs (AMD EPYC)"}, {"method": "r²SCAN+rVV10", "program": "our DFT code", "values": {"volume": 8.72, "a": 2.455, "c": 6.679}, "minus_measured": {"volume": -0.1, "a": -0.009, "c": -0.032}, "volume_above_measured_percent": -1.2, "vCPU_hours": 0.15, "longest_run": "Our DFT code, r²SCAN+rVV10 relaxation (4 atoms, 1,125 k-points, 9 steps): 42 s on 4 vCPUs (Intel Xeon)"}, {"method": "SCAN", "program": "VASP 6.6.1", "values": {"volume": 9.06, "a": 2.452, "c": 6.958}, "minus_measured": {"volume": 0.24, "a": -0.012, "c": 0.247}, "volume_above_measured_percent": 2.7}], "hybrid functionals": [{"method": "B3LYP", "program": "our DFT code", "caution": "Some of these results are doubtful; see the notes after them.", "values": {"volume": 16.03}, "minus_measured": {"volume": 7.21}, "volume_above_measured_percent": 81.7, "vCPU_hours": 2.2, "longest_run": "Our DFT code, B3LYP relaxation (4 atoms, 845 k-points, 32 steps): 7.2 min on 16 vCPUs (Intel Xeon)"}, {"method": "HSE06+D3", "program": "our DFT code", "values": {"volume": 8.78, "a": 2.449, "c": 6.761}, "minus_measured": {"volume": -0.04, "a": -0.015, "c": 0.05}, "volume_above_measured_percent": -0.5, "vCPU_hours": 0.49, "longest_run": "Our DFT code, HSE06+D3 relaxation (4 atoms, 845 k-points, 4 steps): 64 s on 16 vCPUs (Intel Xeon)"}, {"method": "HSEsol", "program": "our DFT code", "values": {"volume": 9.39, "a": 2.444, "c": 7.257}, "minus_measured": {"volume": 0.57, "a": -0.02, "c": 0.546}, "volume_above_measured_percent": 6.4, "vCPU_hours": 0.31, "longest_run": "Our DFT code, HSEsol relaxation (4 atoms, 845 k-points, 7 steps): 42 s on 16 vCPUs (AMD EPYC)"}, {"method": "PBE0", "program": "our DFT code", "caution": "Some of these results are doubtful; see the notes after them.", "values": {"volume": 10.8, "a": 2.449, "c": 8.318}, "minus_measured": {"volume": 1.98, "a": -0.015, "c": 1.607}, "volume_above_measured_percent": 22.5, "vCPU_hours": 0.67, "longest_run": "Our DFT code, PBE0 relaxation (4 atoms, 845 k-points, 14 steps): 94 s on 16 vCPUs (AMD EPYC)"}, {"method": "r²SCAN0", "program": "our DFT code", "values": {"volume": 9.2, "a": 2.443, "c": 7.118}, "minus_measured": {"volume": 0.38, "a": -0.021, "c": 0.407}, "volume_above_measured_percent": 4.3, "vCPU_hours": 0.97, "longest_run": "Our DFT code, r²SCAN0 relaxation (4 atoms, 845 k-points, 6 steps): 3.1 min on 16 vCPUs (Intel Xeon)"}, {"method": "r²SCANh", "program": "our DFT code", "values": {"volume": 9.22, "a": 2.451, "c": 7.09}, "minus_measured": {"volume": 0.4, "a": -0.013, "c": 0.379}, "volume_above_measured_percent": 4.5, "vCPU_hours": 0.4, "longest_run": "Our DFT code, r²SCANh relaxation (4 atoms, 845 k-points, 4 steps): 65 s on 16 vCPUs (AMD EPYC)"}]}, "without_a_value": [{"methods": ["AM05 in VASP"], "why": "It gave no result. The electrons did not reach self-consistency."}], "notes_on_the_results": {"notes_on_several_methods": [{"methods": ["BLYP", "PBE", "revPBE", "RPBE", "revTPSS", "B3LYP", "PBE0"], "note": "Its relaxation moved far from the starting structure, so its bonding may differ from the real crystal's."}, {"methods": ["BLYP", "PBE", "revPBE", "RPBE", "revTPSS", "B3LYP", "PBE0"], "note": "Its layers, chains or molecules are all but unbound in this functional, so its volume probably depends on where the relaxation stopped."}]}}